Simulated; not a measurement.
{"formula": "TmTe", "space_group": "Fm-3m", "property": "valence of the f ion", "units": {}, "notes": ["The starting structure is a measured one from the Crystallography Open Database, with 2 atoms in the primitive cell.", "Its ground states have the 4f electrons of Tm in the valence, without multiplets, so a moment is a spin moment alone. The real Tm²⁺ ion also has a larger orbital moment.", "The ground states with a U are in r²SCAN+U (U = 5 eV on Tm).", "Each ground state has the lowest of a few collinear magnetic orders, which needn't be the real crystal's.", "A method without structure_from relaxed the crystal itself. Its time sums all of its runs on this crystal, with any search of magnetic orders. A method with structure_from starts from that ground state, whose runs its time leaves out, and so does one with relaxed_again_from, which then relaxes the crystal by its own method. Runs on elements and free atoms, which many crystals share, are mostly left out too. Machines differ, so like runs' times can differ severalfold. K-points are counted before symmetry."], "measured": [{"quantity": "valence of the f ion", "value": 2.12, "conditions": "give or take 0.05, at 110 K, by hard x-ray photoemission, on a single crystal", "source": "Min et al., arXiv:2406.02408, 2024"}], "calculated": {"DMFT and its relatives": [{"method": "Hubbard-I limit", "program": "Elk 10.2.4; Quantum ESPRESSO 7.5 for the free ion's tabulated level and orbital", "structure_from": "r²SCAN+U", "calculation": "the Hubbard-I limit", "magnetic_order_of_its_ground_state": "ferromagnetic, undecided", "values": {"valence of the f ion": 2.0}, "minus_measured": {"valence of the f ion": -0.12}, "vCPU_hours": 0.078, "longest_run": "Elk, PBEsol all-electron ground state with f electrons in the core (2 atoms): 19 s on 4 vCPUs (AMD EPYC)", "notes_on_the_results": {"notes": ["The cost of lifting one is within the method's error of zero, so Tm may instead be trivalent, or between the two."]}}]}}